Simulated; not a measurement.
{"formula": "EuO", "space_group": "Fm-3m", "property": "permittivity and refractive index", "units": {}, "notes": ["A static permittivity can change greatly with temperature where a phonon is soft.", "The starting structure is a measured one from the Crystallography Open Database, with 2 atoms in the primitive cell.", "Each ground state has the lowest of a few collinear magnetic orders, which needn't be the real crystal's.", "A method without structure_from relaxed the crystal itself. Its time sums all of its runs on this crystal, with any search of magnetic orders. A method with structure_from starts from that ground state, whose runs its time leaves out, and so does one with relaxed_again_from, which then relaxes the crystal by its own method. Runs on elements and free atoms, which many crystals share, are mostly left out too. Machines differ, so like runs' times can differ severalfold. K-points are counted before symmetry."], "measured": [{"quantity": "static permittivity", "value": 24, "conditions": "roughly, by infrared reflectivity, on a crystal", "source": "quoted by Kashir et al., arXiv:1905.11051, 2019"}, {"quantity": "electronic permittivity", "value": 4.5, "source": "quoted by Riley et al., Nature Communications, 2018"}], "calculated": {"hybrid functionals": [{"method": "HSE06", "program": "dft", "structure_from": "HSE06", "calculation": "the dielectric response", "magnetic_order_of_its_ground_state": "ferromagnetic", "values": {"static permittivity": 47.7, "electronic permittivity": 8.76}, "minus_measured": {"static permittivity": 23.7, "electronic permittivity": 4.26}, "vCPU_hours": 1.3, "longest_run": "HSE06 DFPT permittivity and Born charges with their ground state (2 atoms, 6×6×6 k-mesh, 8×8×8 non-uniform k-mesh for the field's response in a reduced basis, 5×5×5 k-mesh for the exact exchange in that response, spin-polarised): 1.7 min on 16 vCPUs (AMD EPYC)"}]}, "without_a_value": [{"methods": ["an absorption spectrum", "an absorption spectrum (gap: G0W0)", "an absorption spectrum (gap: own)"], "why": "Our set-up doesn't run it: The spectrum starts from the semilocal functional's bands, which have no gap here. That goes by its ground state in HSE06, and not by the real crystal."}, {"methods": ["the dielectric response, on r²SCAN", "the electrons' response (functional: pbesol), on r²SCAN", "the electrons' response (functional: r2scan), on r²SCAN", "the electrons' response (functional: hse06), on r²SCAN"], "why": "Our set-up doesn't run it: A permittivity needs an insulator, and this crystal has no gap, or almost none. That goes by its ground state in r²SCAN, and not by the real crystal."}, {"methods": ["the dielectric response, on HSE06+D3"], "why": "Our set-up doesn't run it: A permittivity needs an insulator, and this crystal has no gap, or almost none. That goes by its ground state in HSE06+D3, and not by the real crystal."}, {"methods": ["the dielectric response, on HSEsol"], "why": "Our set-up doesn't run it: A permittivity needs an insulator, and this crystal has no gap, or almost none. That goes by its ground state in HSEsol, and not by the real crystal."}, {"methods": ["the dielectric response, on PBE0", "the dielectric response, on B3LYP"], "why": "It ran, and gave no value of this that we count. Its report says: This tool's values are printed only as calculated, and are too unsure to count as results. The response to a field didn't converge with the k-points of our usual mesh, nor with those of a finer one."}, {"methods": ["the dielectric response, on r²SCANh"], "why": "Our set-up doesn't run it: A permittivity needs an insulator, and this crystal has no gap, or almost none. That goes by its ground state in r²SCANh, and not by the real crystal."}, {"methods": ["the dielectric response, on r²SCAN0"], "why": "It ran, and gave no value of this that we count. Its report says: A magnet's response isn't set up here in r²SCAN0, and r²SCAN gave no gap of 0.3 eV or more."}, {"methods": ["the dielectric response, on LDA"], "why": "Our set-up doesn't run it: A permittivity needs an insulator, and this crystal has no gap, or almost none. That goes by its ground state in LDA, and not by the real crystal."}, {"methods": ["the dielectric response, on PBEsol"], "why": "Our set-up doesn't run it: A permittivity needs an insulator, and this crystal has no gap, or almost none. That goes by its ground state in PBEsol, and not by the real crystal."}, {"methods": ["the dielectric response, on RPBE"], "why": "Our set-up doesn't run it: A permittivity needs an insulator, and this crystal has no gap, or almost none. That goes by its ground state in RPBE, and not by the real crystal."}, {"methods": ["the dielectric response, on revPBE"], "why": "Our set-up doesn't run it: A permittivity needs an insulator, and this crystal has no gap, or almost none. That goes by its ground state in revPBE, and not by the real crystal."}, {"methods": ["the dielectric response, on BLYP"], "why": "Our set-up doesn't run it: A permittivity needs an insulator, and this crystal has no gap, or almost none. That goes by its ground state in BLYP, and not by the real crystal."}, {"methods": ["the dielectric response, on revPBE+D3"], "why": "Our set-up doesn't run it: A permittivity needs an insulator, and this crystal has no gap, or almost none. That goes by its ground state in revPBE+D3, and not by the real crystal."}, {"methods": ["the dielectric response, on r²SCAN+rVV10"], "why": "Our set-up doesn't run it: A permittivity needs an insulator, and this crystal has no gap, or almost none. That goes by its ground state in r²SCAN+rVV10, and not by the real crystal."}, {"methods": ["the dielectric response, on r²SCAN+D3"], "why": "Our set-up doesn't run it: A permittivity needs an insulator, and this crystal has no gap, or almost none. That goes by its ground state in r²SCAN+D3, and not by the real crystal."}, {"methods": ["the dielectric response, on r²SCAN+D4"], "why": "Our set-up doesn't run it: A permittivity needs an insulator, and this crystal has no gap, or almost none. That goes by its ground state in r²SCAN+D4, and not by the real crystal."}, {"methods": ["an absorption spectrum with spin–orbit coupling, on r²SCAN"], "why": "Our set-up doesn't run it: A magnet's spectrum with spin–orbit coupling hasn't been set up here."}, {"methods": ["the dielectric response, on PBE"], "why": "Our set-up doesn't run it: A permittivity needs an insulator, and this crystal has no gap, or almost none. That goes by its ground state in PBE, and not by the real crystal."}, {"methods": ["the dielectric response, on PBE+D3"], "why": "Our set-up doesn't run it: A permittivity needs an insulator, and this crystal has no gap, or almost none. That goes by its ground state in PBE+D3, and not by the real crystal."}]}